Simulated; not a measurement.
{"formula": "Ga2S3", "space_group": "Cc", "property": "cell", "units": {"volume": "Å³ per atom", "a": "Å", "b": "Å", "c": "Å", "β": "degrees"}, "notes": ["The measured volume is a single paper's, mostly at room temperature, and other papers' can differ from it by 1 or 2%.", "A calculated cell leaves out zero-point and thermal expansion, unless its method names them.", "The starting structure is a measured one from the Crystallography Open Database, with 10 atoms in the primitive cell.", "The measured cell has been carried to the calculated one's setting, which needn't be its paper's.", "A method without structure_from relaxed the crystal itself. Its time sums all of its runs on this crystal, with any search of magnetic orders. A method with structure_from starts from that ground state, whose runs its time leaves out, and so does one with relaxed_again_from, which then relaxes the crystal by its own method. Runs on elements and free atoms, which many crystals share, are mostly left out too. Machines differ, so like runs' times can differ severalfold. K-points are counted before symmetry."], "measured": [{"quantity": "volume", "value": 21.34, "conditions": "at 294 K", "source": "Zeitschrift für Kristallographie - New Crystal Structures 216, 327, 2001; COD 8101056"}, {"quantity": "a", "value": 11.107, "conditions": "at 294 K", "source": "Zeitschrift für Kristallographie - New Crystal Structures 216, 327, 2001; COD 8101056"}, {"quantity": "b", "value": 6.395, "conditions": "at 294 K", "source": "Zeitschrift für Kristallographie - New Crystal Structures 216, 327, 2001; COD 8101056"}, {"quantity": "c", "value": 7.021, "conditions": "at 294 K", "source": "Zeitschrift für Kristallographie - New Crystal Structures 216, 327, 2001; COD 8101056"}, {"quantity": "β", "value": 121.17, "conditions": "at 294 K", "source": "Zeitschrift für Kristallographie - New Crystal Structures 216, 327, 2001; COD 8101056"}], "calculated": {"the local density approximation": [{"method": "LDA", "program": "our DFT code", "values": {"volume": 20.44, "a": 10.929, "b": 6.293, "c": 6.935, "β": 121.04}, "minus_measured": {"volume": -0.9, "a": -0.178, "b": -0.102, "c": -0.086, "β": -0.13}, "volume_above_measured_percent": -4.2, "vCPU_hours": 0.15, "longest_run": "Our DFT code, LDA single point with band energies (10 atoms, 48 k-points, bands at 108 k-points): 45 s on 4 vCPUs (Intel Xeon)"}], "GGAs": [{"method": "AM05", "program": "VASP 6.6.1", "values": {"volume": 21.99, "a": 11.292, "b": 6.466, "c": 7.042, "β": 121.18}, "minus_measured": {"volume": 0.65, "a": 0.185, "b": 0.071, "c": 0.021, "β": 0.01}, "volume_above_measured_percent": 3.1}, {"method": "BLYP", "program": "our DFT code", "values": {"volume": 24.57, "a": 11.762, "b": 6.712, "c": 7.281, "β": 121.23}, "minus_measured": {"volume": 3.23, "a": 0.655, "b": 0.317, "c": 0.26, "β": 0.06}, "volume_above_measured_percent": 15.2, "vCPU_hours": 0.15, "longest_run": "Our DFT code, BLYP single point (10 atoms, 180 k-points): 38 s on 4 vCPUs (Intel Xeon)"}, {"method": "PBE", "program": "our DFT code", "values": {"volume": 22.86, "a": 11.436, "b": 6.551, "c": 7.126, "β": 121.09}, "minus_measured": {"volume": 1.52, "a": 0.329, "b": 0.156, "c": 0.105, "β": -0.08}, "volume_above_measured_percent": 7.1, "vCPU_hours": 0.16, "longest_run": "Our DFT code, PBE single point with band energies (10 atoms, 48 k-points, bands at 88 k-points): 43 s on 4 vCPUs (Intel Xeon)"}, {"method": "PBEsol", "program": "our DFT code", "values": {"volume": 21.34, "a": 11.122, "b": 6.392, "c": 7.004, "β": 121.01}, "minus_measured": {"volume": 0.0, "a": 0.015, "b": -0.003, "c": -0.017, "β": -0.16}, "volume_above_measured_percent": 0.0, "vCPU_hours": 0.16, "longest_run": "Our DFT code, PBEsol single point with band energies (10 atoms, 48 k-points, bands at 108 k-points): 48 s on 4 vCPUs (Intel Xeon)"}, {"method": "revPBE", "program": "our DFT code", "values": {"volume": 23.91, "a": 11.663, "b": 6.658, "c": 7.194, "β": 121.12}, "minus_measured": {"volume": 2.57, "a": 0.556, "b": 0.263, "c": 0.173, "β": -0.05}, "volume_above_measured_percent": 12.1, "vCPU_hours": 0.14, "longest_run": "Our DFT code, revPBE single point (10 atoms, 180 k-points): 39 s on 4 vCPUs (Intel Xeon)"}, {"method": "RPBE", "program": "our DFT code", "values": {"volume": 24.25, "a": 11.729, "b": 6.69, "c": 7.22, "β": 121.12}, "minus_measured": {"volume": 2.91, "a": 0.622, "b": 0.295, "c": 0.199, "β": -0.05}, "volume_above_measured_percent": 13.7, "vCPU_hours": 0.16, "longest_run": "Our DFT code, RPBE single point (10 atoms, 180 k-points): 38 s on 4 vCPUs (Intel Xeon)"}], "GGAs with dispersion forces": [{"method": "BEEF-vdW", "program": "VASP 6.6.1", "values": {"volume": 23.15, "a": 11.473, "b": 6.57, "c": 7.168, "β": 121.04}, "minus_measured": {"volume": 1.81, "a": 0.366, "b": 0.175, "c": 0.147, "β": -0.13}, "volume_above_measured_percent": 8.5}, {"method": "optB86b-vdW", "program": "VASP 6.6.1", "values": {"volume": 21.66, "a": 11.152, "b": 6.416, "c": 7.064, "β": 121.03}, "minus_measured": {"volume": 0.32, "a": 0.045, "b": 0.021, "c": 0.043, "β": -0.14}, "volume_above_measured_percent": 1.5}, {"method": "optB88-vdW", "program": "VASP 6.6.1", "values": {"volume": 22.06, "a": 11.221, "b": 6.459, "c": 7.106, "β": 121.06}, "minus_measured": {"volume": 0.72, "a": 0.114, "b": 0.064, "c": 0.085, "β": -0.11}, "volume_above_measured_percent": 3.4}, {"method": "PBE+D3", "program": "our DFT code", "values": {"volume": 21.37, "a": 11.095, "b": 6.392, "c": 7.03, "β": 121.01}, "minus_measured": {"volume": 0.03, "a": -0.012, "b": -0.003, "c": 0.009, "β": -0.16}, "volume_above_measured_percent": 0.2, "vCPU_hours": 0.11, "longest_run": "Our DFT code, PBE+D3 single point (10 atoms, 200 k-points): 36 s on 4 vCPUs (Intel Xeon)"}, {"method": "rev-vdW-DF2", "program": "VASP 6.6.1", "values": {"volume": 21.76, "a": 11.166, "b": 6.425, "c": 7.077, "β": 121.02}, "minus_measured": {"volume": 0.42, "a": 0.059, "b": 0.03, "c": 0.056, "β": -0.15}, "volume_above_measured_percent": 2.0}, {"method": "revPBE+D3", "program": "our DFT code", "values": {"volume": 20.84, "a": 10.976, "b": 6.335, "c": 6.991, "β": 120.98}, "minus_measured": {"volume": -0.5, "a": -0.131, "b": -0.06, "c": -0.03, "β": -0.19}, "volume_above_measured_percent": -2.3, "vCPU_hours": 0.13, "longest_run": "Our DFT code, revPBE+D3 single point (10 atoms, 200 k-points): 35 s on 4 vCPUs (Intel Xeon)"}, {"method": "rVV10", "program": "VASP 6.6.1", "values": {"volume": 22.28, "a": 11.249, "b": 6.478, "c": 7.137, "β": 121.06}, "minus_measured": {"volume": 0.94, "a": 0.142, "b": 0.083, "c": 0.116, "β": -0.11}, "volume_above_measured_percent": 4.4}, {"method": "vdW-DF-cx", "program": "VASP 6.6.1", "values": {"volume": 21.3, "a": 11.089, "b": 6.379, "c": 7.028, "β": 121.02}, "minus_measured": {"volume": -0.04, "a": -0.018, "b": -0.016, "c": 0.007, "β": -0.15}, "volume_above_measured_percent": -0.2}, {"method": "vdW-DF2", "program": "VASP 6.6.1", "values": {"volume": 24.03, "a": 11.566, "b": 6.642, "c": 7.308, "β": 121.12}, "minus_measured": {"volume": 2.69, "a": 0.459, "b": 0.247, "c": 0.287, "β": -0.05}, "volume_above_measured_percent": 12.6}, {"method": "vdW-DF3-opt2", "program": "VASP 6.6.1", "values": {"volume": 21.55, "a": 11.124, "b": 6.403, "c": 7.061, "β": 121.04}, "minus_measured": {"volume": 0.21, "a": 0.017, "b": 0.008, "c": 0.04, "β": -0.13}, "volume_above_measured_percent": 1.0}], "meta-GGAs": [{"method": "LAK", "program": "VASP 6.6.1", "values": {"volume": 22.7, "a": 11.391, "b": 6.516, "c": 7.153, "β": 121.25}, "minus_measured": {"volume": 1.36, "a": 0.284, "b": 0.121, "c": 0.132, "β": 0.08}, "volume_above_measured_percent": 6.4}, {"method": "MS2", "program": "VASP 6.6.1", "values": {"volume": 22.07, "a": 11.287, "b": 6.47, "c": 7.053, "β": 121.04}, "minus_measured": {"volume": 0.73, "a": 0.18, "b": 0.075, "c": 0.032, "β": -0.13}, "volume_above_measured_percent": 3.4}, {"method": "OFR2", "program": "VASP 6.6.1", "values": {"volume": 21.42, "a": 11.144, "b": 6.398, "c": 7.016, "β": 121.08}, "minus_measured": {"volume": 0.08, "a": 0.037, "b": 0.003, "c": -0.005, "β": -0.09}, "volume_above_measured_percent": 0.4}, {"method": "revTPSS", "program": "VASP 6.6.1", "values": {"volume": 22.05, "a": 11.267, "b": 6.47, "c": 7.06, "β": 121.02}, "minus_measured": {"volume": 0.71, "a": 0.16, "b": 0.075, "c": 0.039, "β": -0.15}, "volume_above_measured_percent": 3.4}, {"method": "r²SCAN", "program": "our DFT code", "values": {"volume": 21.97, "a": 11.254, "b": 6.459, "c": 7.059, "β": 121.07}, "minus_measured": {"volume": 0.63, "a": 0.147, "b": 0.064, "c": 0.038, "β": -0.1}, "volume_above_measured_percent": 3.0, "vCPU_hours": 0.091, "longest_run": "Our DFT code, r²SCAN single point (10 atoms, 180 k-points): 15 s on 4 vCPUs (AMD EPYC)"}, {"method": "r²SCAN+D3", "program": "our DFT code", "values": {"volume": 21.41, "a": 11.129, "b": 6.398, "c": 7.022, "β": 121.06}, "minus_measured": {"volume": 0.07, "a": 0.022, "b": 0.003, "c": 0.001, "β": -0.11}, "volume_above_measured_percent": 0.4, "vCPU_hours": 0.16, "longest_run": "Our DFT code, r²SCAN+D3 single point (10 atoms, 200 k-points): 42 s on 4 vCPUs (Intel Xeon)"}, {"method": "r²SCAN+D4", "program": "our DFT code", "values": {"volume": 21.47, "a": 11.141, "b": 6.404, "c": 7.026, "β": 121.06}, "minus_measured": {"volume": 0.13, "a": 0.034, "b": 0.009, "c": 0.005, "β": -0.11}, "volume_above_measured_percent": 0.6, "vCPU_hours": 0.17, "longest_run": "Our DFT code, r²SCAN+D4 single point (10 atoms, 200 k-points): 42 s on 4 vCPUs (Intel Xeon)"}, {"method": "r²SCAN+rVV10", "program": "our DFT code", "values": {"volume": 21.43, "a": 11.124, "b": 6.401, "c": 7.024, "β": 121.02}, "minus_measured": {"volume": 0.09, "a": 0.017, "b": 0.006, "c": 0.003, "β": -0.15}, "volume_above_measured_percent": 0.5, "vCPU_hours": 0.18, "longest_run": "Our DFT code, r²SCAN+rVV10 single point (10 atoms, 48 k-points, spin-polarised): 31 s on 4 vCPUs (Intel Xeon)"}, {"method": "r²SCAN-L", "program": "VASP 6.6.1", "values": {"volume": 21.98, "a": 11.249, "b": 6.457, "c": 7.066, "β": 121.09}, "minus_measured": {"volume": 0.64, "a": 0.142, "b": 0.062, "c": 0.045, "β": -0.08}, "volume_above_measured_percent": 3.0}, {"method": "SCAN", "program": "VASP 6.6.1", "values": {"volume": 21.83, "a": 11.21, "b": 6.45, "c": 7.051, "β": 121.1}, "minus_measured": {"volume": 0.49, "a": 0.103, "b": 0.055, "c": 0.03, "β": -0.07}, "volume_above_measured_percent": 2.3}], "hybrid functionals": [{"method": "B3LYP", "program": "our DFT code", "values": {"volume": 23.6, "a": 11.586, "b": 6.623, "c": 7.197, "β": 121.26}, "minus_measured": {"volume": 2.26, "a": 0.479, "b": 0.228, "c": 0.176, "β": 0.09}, "volume_above_measured_percent": 10.6, "vCPU_hours": 0.37, "longest_run": "Our DFT code, r²SCAN single point (10 atoms, 180 k-points): 40 s on 4 vCPUs (Intel Xeon)"}, {"method": "HSE06", "program": "our DFT code", "values": {"volume": 22.32, "a": 11.347, "b": 6.499, "c": 7.076, "β": 121.17}, "minus_measured": {"volume": 0.98, "a": 0.24, "b": 0.104, "c": 0.055, "β": 0.0}, "volume_above_measured_percent": 4.6, "vCPU_hours": 0.4, "longest_run": "Our DFT code, r²SCAN single point (10 atoms, 180 k-points): 42 s on 4 vCPUs (Intel Xeon)"}, {"method": "HSE06+D3", "program": "our DFT code", "values": {"volume": 20.84, "a": 11.003, "b": 6.342, "c": 6.98, "β": 121.15}, "minus_measured": {"volume": -0.5, "a": -0.104, "b": -0.053, "c": -0.041, "β": -0.02}, "volume_above_measured_percent": -2.3, "vCPU_hours": 0.4, "longest_run": "Our DFT code, r²SCAN+rVV10 single point (10 atoms, 48 k-points, spin-polarised): 31 s on 4 vCPUs (Intel Xeon)"}, {"method": "HSEsol", "program": "our DFT code", "values": {"volume": 21.32, "a": 11.133, "b": 6.398, "c": 6.994, "β": 121.11}, "minus_measured": {"volume": -0.02, "a": 0.026, "b": 0.003, "c": -0.027, "β": -0.06}, "volume_above_measured_percent": -0.1, "vCPU_hours": 1.3, "longest_run": "Our DFT code, HSEsol relaxation (10 atoms, 3×3×3 k-mesh, 5 steps): 3.6 min on 16 vCPUs (AMD EPYC)"}, {"method": "PBE0", "program": "our DFT code", "values": {"volume": 22.24, "a": 11.327, "b": 6.492, "c": 7.07, "β": 121.16}, "minus_measured": {"volume": 0.9, "a": 0.22, "b": 0.097, "c": 0.049, "β": -0.01}, "volume_above_measured_percent": 4.3, "vCPU_hours": 0.42, "longest_run": "Our DFT code, PBE0 relaxation (10 atoms, 3×3×3 k-mesh, 5 steps): 38 s on 16 vCPUs (AMD EPYC)"}, {"method": "r²SCAN0", "program": "our DFT code", "values": {"volume": 21.79, "a": 11.228, "b": 6.445, "c": 7.038, "β": 121.15}, "minus_measured": {"volume": 0.45, "a": 0.121, "b": 0.05, "c": 0.017, "β": -0.02}, "volume_above_measured_percent": 2.1, "vCPU_hours": 0.55, "longest_run": "Our DFT code, r²SCAN0 single point with band energies (10 atoms, 48 k-points, bands at 4 k-points): 68 s on 16 vCPUs (AMD EPYC)"}, {"method": "r²SCANh", "program": "our DFT code", "values": {"volume": 21.91, "a": 11.245, "b": 6.453, "c": 7.053, "β": 121.11}, "minus_measured": {"volume": 0.57, "a": 0.138, "b": 0.058, "c": 0.032, "β": -0.06}, "volume_above_measured_percent": 2.7, "vCPU_hours": 0.32, "longest_run": "Our DFT code, r²SCAN single point (10 atoms, 180 k-points): 44 s on 4 vCPUs (Intel Xeon)"}]}}